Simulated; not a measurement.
{"formula": "CaSe", "space_group": "Fm-3m", "property": "stiffness", "units": {"bulk modulus": "GPa"}, "notes": ["Crystals usually soften as they warm, so a modulus that is measured at room temperature tends to lie below the true one at 0 K.", "The starting structure is a measured one from the Crystallography Open Database, with 2 atoms in the primitive cell.", "A method without structure_from relaxed the crystal itself. Its time sums all of its runs on this crystal, with any search of magnetic orders. A method with structure_from starts from that ground state, whose runs its time leaves out, and so does one with relaxed_again_from, which then relaxes the crystal by its own method. Runs on elements and free atoms, which many crystals share, are mostly left out too. Machines differ, so like runs' times can differ severalfold. K-points are counted before symmetry."], "measured": [{"quantity": "bulk modulus", "value": 51, "source": "quoted by Rakesh Roshan et al., arXiv:2110.13857, 2021"}], "calculated": {"learned potentials": [{"method": "PET-MAD, Reuss's bound at 300 K, on a structure that the potential relaxed and DFT didn't", "program": "the learned potential PET-MAD", "relaxed_again_from": "r²SCAN+rVV10", "calculation": "quasi-harmonic phonons in a learned potential", "values": {"bulk modulus": 49.7}, "details": {"bulk modulus": "and 51.1 at 0 K without vibrations"}, "minus_measured": {"bulk modulus": -1.3}, "vCPU_hours": 0.053, "longest_run": "The learned potential PET-MAD, relaxation, and quasi-harmonic phonons in supercells (2-atom unit cell): 32 s on 4 vCPUs (AMD EPYC)"}, {"method": "PET-OMAD, Reuss's bound at 300 K, on a structure that the potential relaxed and DFT didn't", "program": "the learned potential PET-OMAD", "relaxed_again_from": "r²SCAN+rVV10", "calculation": "quasi-harmonic phonons in a learned potential", "values": {"bulk modulus": 47.8}, "details": {"bulk modulus": "and 49.7 at 0 K without vibrations"}, "minus_measured": {"bulk modulus": -3.2}, "vCPU_hours": 0.039, "longest_run": "The learned potential PET-OMAD, relaxation, and quasi-harmonic phonons in supercells (2-atom unit cell): 23 s on 4 vCPUs (AMD EPYC)"}, {"method": "PET-OMat, Reuss's bound at 300 K, on a structure that the potential relaxed and DFT didn't", "program": "the learned potential PET-OMat", "relaxed_again_from": "r²SCAN+rVV10", "calculation": "quasi-harmonic phonons in a learned potential", "values": {"bulk modulus": 45.6}, "details": {"bulk modulus": "and 46.9 at 0 K without vibrations"}, "minus_measured": {"bulk modulus": -5.4}, "vCPU_hours": 0.04, "longest_run": "The learned potential PET-OMat, relaxation, and quasi-harmonic phonons in supercells (2-atom unit cell): 23 s on 4 vCPUs (AMD EPYC)"}], "the local density approximation": [{"method": "LDA", "program": "our DFT code", "structure_from": "LDA", "calculation": "small strains", "values": {"bulk modulus": 57.3}, "minus_measured": {"bulk modulus": 6.3}, "vCPU_hours": 0.0022, "longest_run": "Our DFT code, LDA relaxation in a fixed cell for the elastic constants (2 atoms, 7×7×7 k-mesh, 1 step): 1 s on 4 vCPUs (Intel Xeon)"}], "GGAs": [{"method": "AM05", "program": "VASP 6.6.1", "structure_from": "AM05", "calculation": "small strains", "values": {"bulk modulus": 49.7}, "minus_measured": {"bulk modulus": -1.3}}, {"method": "BLYP", "program": "our DFT code", "structure_from": "BLYP", "calculation": "small strains", "values": {"bulk modulus": 44.4}, "minus_measured": {"bulk modulus": -6.6}, "vCPU_hours": 0.0044, "longest_run": "Our DFT code, BLYP relaxation in a fixed cell for the elastic constants (2 atoms, 7×7×7 k-mesh, 1 step): 2 s on 4 vCPUs (Intel Xeon)"}, {"method": "PBE", "program": "our DFT code", "structure_from": "PBE", "calculation": "small strains", "values": {"bulk modulus": 47.9}, "minus_measured": {"bulk modulus": -3.1}, "vCPU_hours": 0.0022, "longest_run": "Our DFT code, PBE relaxation in a fixed cell for the elastic constants (2 atoms, 7×7×7 k-mesh, 1 step): 1 s on 4 vCPUs (Intel Xeon)"}, {"method": "PBEsol", "program": "our DFT code", "structure_from": "PBEsol", "calculation": "small strains", "values": {"bulk modulus": 52.1}, "minus_measured": {"bulk modulus": 1.1}, "vCPU_hours": 0.0044, "longest_run": "Our DFT code, PBEsol relaxation in a fixed cell for the elastic constants (2 atoms, 7×7×7 k-mesh, 1 step): 2 s on 4 vCPUs (Intel Xeon)"}, {"method": "PBEsol, Reuss's bound at 300 K, on the crystal relaxed again in that", "program": "Our DFT code; the learned potential PET-OMAD; the learned potential PET-MAD; the learned potential PET-OMat", "relaxed_again_from": "r²SCAN+rVV10", "calculation": "quasi-harmonic phonons", "notes": ["Learned potentials only chose its wavevectors and screened its stability."], "values": {"bulk modulus": 49.5}, "details": {"bulk modulus": "and 52.1 at 0 K without vibrations"}, "minus_measured": {"bulk modulus": -1.5}, "vCPU_hours": 0.36, "longest_run": "Our DFT code, PBEsol single point (8 atoms, 150 k-points): 26 s on 4 vCPUs (Intel Xeon)"}, {"method": "revPBE", "program": "our DFT code", "structure_from": "revPBE", "calculation": "small strains", "values": {"bulk modulus": 44.1}, "minus_measured": {"bulk modulus": -6.9}, "vCPU_hours": 0.0033, "longest_run": "Our DFT code, revPBE relaxation in a fixed cell for the elastic constants (2 atoms, 7×7×7 k-mesh, 1 step): 2 s on 4 vCPUs (Intel Xeon)"}, {"method": "RPBE", "program": "our DFT code", "structure_from": "RPBE", "calculation": "small strains", "values": {"bulk modulus": 43.3}, "minus_measured": {"bulk modulus": -7.7}, "vCPU_hours": 0.0033, "longest_run": "Our DFT code, RPBE relaxation in a fixed cell for the elastic constants (2 atoms, 7×7×7 k-mesh, 1 step): 2 s on 4 vCPUs (Intel Xeon)"}], "GGAs with dispersion forces": [{"method": "BEEF-vdW", "program": "VASP 6.6.1", "structure_from": "BEEF-vdW", "calculation": "small strains", "values": {"bulk modulus": 45.2}, "minus_measured": {"bulk modulus": -5.8}}, {"method": "optB86b-vdW", "program": "VASP 6.6.1", "structure_from": "optB86b-vdW", "calculation": "small strains", "values": {"bulk modulus": 51.9}, "minus_measured": {"bulk modulus": 0.9}}, {"method": "optB88-vdW", "program": "VASP 6.6.1", "structure_from": "optB88-vdW", "calculation": "small strains", "values": {"bulk modulus": 51.7}, "minus_measured": {"bulk modulus": 0.7}}, {"method": "PBE+D3", "program": "our DFT code", "structure_from": "PBE+D3", "calculation": "small strains", "values": {"bulk modulus": 52.7}, "minus_measured": {"bulk modulus": 1.7}, "vCPU_hours": 0.0022, "longest_run": "Our DFT code, PBE+D3 relaxation in a fixed cell for the elastic constants (2 atoms, 7×7×7 k-mesh, 1 step): 1 s on 4 vCPUs (Intel Xeon)"}, {"method": "rev-vdW-DF2", "program": "VASP 6.6.1", "structure_from": "rev-vdW-DF2", "calculation": "small strains", "values": {"bulk modulus": 51.3}, "minus_measured": {"bulk modulus": 0.3}}, {"method": "revPBE+D3", "program": "our DFT code", "structure_from": "revPBE+D3", "calculation": "small strains", "values": {"bulk modulus": 53.0}, "minus_measured": {"bulk modulus": 2.0}, "vCPU_hours": 0.0044, "longest_run": "Our DFT code, revPBE+D3 relaxation in a fixed cell for the elastic constants (2 atoms, 7×7×7 k-mesh, 1 step): 2 s on 4 vCPUs (Intel Xeon)"}, {"method": "rVV10", "program": "VASP 6.6.1", "structure_from": "rVV10", "calculation": "small strains", "values": {"bulk modulus": 50.2}, "minus_measured": {"bulk modulus": -0.8}}, {"method": "vdW-DF-cx", "program": "VASP 6.6.1", "structure_from": "vdW-DF-cx", "calculation": "small strains", "values": {"bulk modulus": 51.5}, "minus_measured": {"bulk modulus": 0.5}}, {"method": "vdW-DF2", "program": "VASP 6.6.1", "structure_from": "vdW-DF2", "calculation": "small strains", "values": {"bulk modulus": 46.2}, "minus_measured": {"bulk modulus": -4.8}}, {"method": "vdW-DF3-opt2", "program": "VASP 6.6.1", "structure_from": "vdW-DF3-opt2", "calculation": "small strains", "values": {"bulk modulus": 52.2}, "minus_measured": {"bulk modulus": 1.2}}], "meta-GGAs": [{"method": "LAK", "program": "VASP 6.6.1", "structure_from": "LAK", "calculation": "small strains", "values": {"bulk modulus": 53.0}, "minus_measured": {"bulk modulus": 2.0}}, {"method": "MS2", "program": "VASP 6.6.1", "structure_from": "MS2", "calculation": "small strains", "values": {"bulk modulus": 52.0}, "minus_measured": {"bulk modulus": 1.0}}, {"method": "OFR2", "program": "VASP 6.6.1", "structure_from": "OFR2", "calculation": "small strains", "values": {"bulk modulus": 54.5}, "minus_measured": {"bulk modulus": 3.5}}, {"method": "revTPSS", "program": "VASP 6.6.1", "structure_from": "revTPSS", "calculation": "small strains", "values": {"bulk modulus": 49.7}, "minus_measured": {"bulk modulus": -1.3}}, {"method": "r²SCAN", "program": "our DFT code", "structure_from": "r²SCAN", "calculation": "small strains", "values": {"bulk modulus": 52.0}, "minus_measured": {"bulk modulus": 1.0}, "vCPU_hours": 0.0067, "longest_run": "Our DFT code, r²SCAN relaxation in a fixed cell for the elastic constants (2 atoms, 7×7×7 k-mesh, 1 step): 3 s on 4 vCPUs (Intel Xeon)"}, {"method": "r²SCAN", "program": "VASP 6.6.1", "structure_from": "r²SCAN", "calculation": "small strains", "values": {"bulk modulus": 52.2}, "minus_measured": {"bulk modulus": 1.2}}, {"method": "r²SCAN+D3", "program": "our DFT code", "structure_from": "r²SCAN+D3", "calculation": "small strains", "values": {"bulk modulus": 54.1}, "minus_measured": {"bulk modulus": 3.1}, "vCPU_hours": 0.0078, "longest_run": "Our DFT code, r²SCAN+D3 relaxation in a fixed cell for the elastic constants (2 atoms, 7×7×7 k-mesh, 1 step): 4 s on 4 vCPUs (Intel Xeon)"}, {"method": "r²SCAN+D4", "program": "our DFT code", "structure_from": "r²SCAN+D4", "calculation": "small strains", "values": {"bulk modulus": 53.1}, "minus_measured": {"bulk modulus": 2.1}, "vCPU_hours": 0.011, "longest_run": "Our DFT code, r²SCAN+D4 relaxation in a fixed cell for the elastic constants (2 atoms, 7×7×7 k-mesh, 1 step): 4 s on 4 vCPUs (Intel Xeon)"}, {"method": "r²SCAN+rVV10", "program": "our DFT code", "structure_from": "r²SCAN+rVV10", "calculation": "small strains", "values": {"bulk modulus": 53.9}, "minus_measured": {"bulk modulus": 2.9}, "vCPU_hours": 0.0089, "longest_run": "Our DFT code, r²SCAN+rVV10 relaxation in a fixed cell for the elastic constants (2 atoms, 7×7×7 k-mesh, 1 step): 4 s on 4 vCPUs (Intel Xeon)"}, {"method": "r²SCAN+rVV10, Reuss's bound at 300 K", "program": "Our DFT code; the learned potential PET-OMAD; the learned potential PET-MAD; the learned potential PET-OMat", "structure_from": "r²SCAN+rVV10", "calculation": "quasi-harmonic phonons", "notes": ["Learned potentials only chose its wavevectors and screened its stability."], "values": {"bulk modulus": 51.4}, "details": {"bulk modulus": "and 53.9 at 0 K without vibrations"}, "minus_measured": {"bulk modulus": 0.4}, "vCPU_hours": 1.8, "longest_run": "Our DFT code, r²SCAN+rVV10 single point (8 atoms, 128 k-points): 2.1 min on 4 vCPUs (Intel Xeon)"}, {"method": "SCAN", "program": "VASP 6.6.1", "structure_from": "SCAN", "calculation": "small strains", "values": {"bulk modulus": 52.7}, "minus_measured": {"bulk modulus": 1.7}}], "hybrid functionals": [{"method": "B3LYP", "program": "our DFT code", "structure_from": "B3LYP", "calculation": "small strains in a hybrid", "notes": ["Our DFT code strained the relaxed crystal in B3LYP. Its stresses are corrected for a coarse k-mesh by runs of r²SCAN."], "values": {"bulk modulus": 47.5}, "minus_measured": {"bulk modulus": -3.5}, "vCPU_hours": 0.099, "longest_run": "Our DFT code, B3LYP relaxation in a fixed cell for the elastic constants (2 atoms, 5×5×5 k-mesh, 1 step): 10 s on 16 vCPUs (AMD EPYC)"}, {"method": "HSE06", "program": "our DFT code", "structure_from": "HSE06", "calculation": "small strains in HSE06", "notes": ["Our DFT code strained the relaxed crystal in HSE06. Its stresses are corrected for a coarse k-mesh by runs of r²SCAN."], "values": {"bulk modulus": 50.3}, "minus_measured": {"bulk modulus": -0.7}, "vCPU_hours": 0.21, "longest_run": "Our DFT code, HSE06 relaxation in a fixed cell for the elastic constants (2 atoms, 5×5×5 k-mesh, 1 step): 22 s on 16 vCPUs (Intel Xeon)"}, {"method": "HSE06+D3", "program": "our DFT code", "structure_from": "HSE06+D3", "calculation": "small strains in HSE06", "notes": ["Our DFT code strained the relaxed crystal in HSE06+D3. Its stresses are corrected for a coarse k-mesh by runs of r²SCAN+rVV10."], "values": {"bulk modulus": 56.6}, "minus_measured": {"bulk modulus": 5.6}, "vCPU_hours": 0.076, "longest_run": "Our DFT code, HSE06+D3 relaxation in a fixed cell for the elastic constants (2 atoms, 5×5×5 k-mesh, 1 step): 6 s on 16 vCPUs (Intel Xeon)"}, {"method": "HSEsol", "program": "our DFT code", "structure_from": "HSEsol", "calculation": "small strains in a hybrid", "notes": ["Our DFT code strained the relaxed crystal in HSEsol. Its stresses are corrected for a coarse k-mesh by runs of r²SCAN."], "values": {"bulk modulus": 53.6}, "minus_measured": {"bulk modulus": 2.6}, "vCPU_hours": 0.081, "longest_run": "Our DFT code, HSEsol relaxation in a fixed cell for the elastic constants (2 atoms, 5×5×5 k-mesh, 1 step): 8 s on 16 vCPUs (AMD EPYC)"}, {"method": "PBE0", "program": "our DFT code", "structure_from": "PBE0", "calculation": "small strains in a hybrid", "notes": ["Our DFT code strained the relaxed crystal in PBE0. Its stresses are corrected for a coarse k-mesh by runs of r²SCAN."], "values": {"bulk modulus": 50.5}, "minus_measured": {"bulk modulus": -0.5}, "vCPU_hours": 0.054, "longest_run": "Our DFT code, PBE0 relaxation in a fixed cell for the elastic constants (2 atoms, 5×5×5 k-mesh, 1 step): 5 s on 16 vCPUs (AMD EPYC)"}, {"method": "r²SCAN0", "program": "our DFT code", "structure_from": "r²SCAN0", "calculation": "small strains in a hybrid", "notes": ["Our DFT code strained the relaxed crystal in r²SCAN0. Its stresses are corrected for a coarse k-mesh by runs of r²SCAN."], "values": {"bulk modulus": 52.8}, "minus_measured": {"bulk modulus": 1.8}, "vCPU_hours": 0.13, "longest_run": "Our DFT code, r²SCAN0 relaxation in a fixed cell for the elastic constants (2 atoms, 5×5×5 k-mesh, 1 step): 17 s on 16 vCPUs (AMD EPYC)"}, {"method": "r²SCANh", "program": "our DFT code", "structure_from": "r²SCANh", "calculation": "small strains in a hybrid", "notes": ["Our DFT code strained the relaxed crystal in r²SCANh. Its stresses are corrected for a coarse k-mesh by runs of r²SCAN."], "values": {"bulk modulus": 52.4}, "minus_measured": {"bulk modulus": 1.4}, "vCPU_hours": 0.16, "longest_run": "Our DFT code, r²SCANh relaxation in a fixed cell for the elastic constants (2 atoms, 5×5×5 k-mesh, 1 step): 17 s on 16 vCPUs (AMD EPYC)"}], "the RPA": [{"method": "RPA", "program": "VASP 6.6.1; our DFT code", "structure_from": "r²SCAN+rVV10", "calculation": "the RPA on the bulk modulus", "uncertainty_of_the_calculation": {"bulk modulus": 2.2}, "values": {"bulk modulus": 53.4}, "minus_measured": {"bulk modulus": 2.4}}], "quantum Monte Carlo and coupled clusters": [{"method": "AFQMC, under hydrostatic pressure", "program": "Our DFT code; VASP 6.6.1", "structure_from": "r²SCAN+rVV10", "calculation": "AFQMC on the volume", "qualified_as": {"bulk modulus": "in a supercell of 8 atoms, carried to the infinite crystal by the RPA"}, "uncertainty_of_the_calculation": {"bulk modulus": 4.0}, "notes": ["Our DFT code calculated the energy by auxiliary-field quantum Monte Carlo (AFQMC) at 23.33, 25.78 and 28.50 Å³ per atom, in a supercell of 8 atoms at one k-point, with a basis made from PBEsol's orbitals. VASP carried it to the infinite crystal by the random-phase approximation (RPA) on Hartree–Fock orbitals."], "values": {"bulk modulus": 52.3}, "minus_measured": {"bulk modulus": 1.3}}]}}